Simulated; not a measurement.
{"formula": "GdFe2", "space_group": "Fd-3m", "property": "magnetic order and moments", "units": {"net spin moment": "μB per formula unit"}, "notes": ["A real order can be non-collinear, or repeat over a longer distance than any of the few arrangements that are calculated.", "A measured moment includes the orbital part, which a calculation without spin–orbit coupling leaves out.", "A ground state's magnetic order is among collinear orders.", "A ground state's net spin moment is of the spins alone.", "A hybrid's magnetic order is among a few collinear orders from r²SCAN's search.", "The starting structure is a calculated one from the Materials Project, with 6 atoms in the primitive cell.", "Each ground state has the lowest of a few collinear magnetic orders, which needn't be the real crystal's.", "A method without structure_from relaxed the crystal itself. Its time sums all of its runs on this crystal, with any search of magnetic orders. A method with structure_from starts from that ground state, whose runs its time leaves out, and so does one with relaxed_again_from, which then relaxes the crystal by its own method. Runs on elements and free atoms, which many crystals share, are mostly left out too. Machines differ, so like runs' times can differ severalfold. K-points are counted before symmetry."], "measured": [{"quantity": "magnetic order", "value": "ferrimagnetic", "conditions": "from magnetisation against temperature", "source": "quoted by Hațegan, thesis, 2022"}, {"quantity": "net moment", "value": 3.93, "conditions": "at 5 K, by SQUID magnetometry, on a polycrystal", "source": "Murtaza et al., Chinese Physics B, 2016"}], "calculated": {"the local density approximation": [{"method": "LDA", "program": "our DFT code", "values": {"magnetic order": "ferrimagnetic", "net spin moment": 4.33}, "minus_measured": {"net spin moment": 0.4}, "vCPU_hours": 1.9, "longest_run": "Our DFT code, LDA single point (12 atoms, 216 k-points, spin-polarised, light settings): 2.1 min on 16 vCPUs (AMD EPYC)"}], "GGAs": [{"method": "AM05", "program": "VASP 6.6.1", "values": {"magnetic order": "ferrimagnetic", "net spin moment": 4.11}, "minus_measured": {"net spin moment": 0.18}}, {"method": "BLYP", "program": "our DFT code", "values": {"magnetic order": "ferrimagnetic", "net spin moment": 3.46}, "minus_measured": {"net spin moment": -0.47}, "vCPU_hours": 0.93, "longest_run": "Our DFT code, BLYP single point (6 atoms, 7×7×7 k-mesh, spin-polarised, light settings): 1.7 min on 4 vCPUs (AMD EPYC)"}, {"method": "PBE", "program": "VASP 6.6.1", "values": {"magnetic order": "ferrimagnetic", "net spin moment": 3.6}, "minus_measured": {"net spin moment": -0.33}}, {"method": "PBE", "program": "our DFT code", "values": {"magnetic order": "ferrimagnetic", "net spin moment": 3.67}, "minus_measured": {"net spin moment": -0.26}, "vCPU_hours": 1.9, "longest_run": "Our DFT code, PBE single point (12 atoms, 216 k-points, spin-polarised, light settings): 3.8 min on 16 vCPUs (Intel Xeon)"}, {"method": "PBEsol", "program": "our DFT code", "values": {"magnetic order": "ferrimagnetic", "net spin moment": 4.1}, "minus_measured": {"net spin moment": 0.17}, "vCPU_hours": 1.3, "longest_run": "Our DFT code, PBEsol single point (12 atoms, 216 k-points, spin-polarised, light settings): 2.4 min on 4 vCPUs (AMD EPYC)"}, {"method": "PBEsol", "program": "VASP 6.6.1", "values": {"magnetic order": "ferrimagnetic", "net spin moment": 4.15}, "minus_measured": {"net spin moment": 0.22}}, {"method": "revPBE", "program": "our DFT code", "values": {"magnetic order": "ferrimagnetic", "net spin moment": 3.41}, "minus_measured": {"net spin moment": -0.52}, "vCPU_hours": 1.0, "longest_run": "Our DFT code, revPBE single point (6 atoms, 7×7×7 k-mesh, spin-polarised, light settings): 2.3 min on 4 vCPUs (AMD EPYC)"}, {"method": "RPBE", "program": "our DFT code", "values": {"magnetic order": "ferrimagnetic", "net spin moment": 3.38}, "minus_measured": {"net spin moment": -0.55}, "vCPU_hours": 1.2, "longest_run": "Our DFT code, RPBE single point (6 atoms, 7×7×7 k-mesh, spin-polarised, light settings): 3.7 min on 4 vCPUs (AMD EPYC)"}], "GGAs with dispersion forces": [{"method": "BEEF-vdW", "program": "VASP 6.6.1", "values": {"magnetic order": "ferrimagnetic", "net spin moment": 3.4}, "minus_measured": {"net spin moment": -0.53}}, {"method": "optB86b-vdW", "program": "VASP 6.6.1", "values": {"magnetic order": "ferromagnetic", "net spin moment": 10.4}, "minus_measured": {"net spin moment": 6.47}}, {"method": "optB88-vdW", "program": "VASP 6.6.1", "qualified_as": {"magnetic order": "its energy against the other sort of order wasn't established"}, "values": {"magnetic order": "ferrimagnetic", "net spin moment": 3.85}, "minus_measured": {"net spin moment": -0.08}}, {"method": "PBE+D3", "program": "our DFT code", "values": {"magnetic order": "ferrimagnetic", "net spin moment": 4.01}, "minus_measured": {"net spin moment": 0.08}, "vCPU_hours": 1.5, "longest_run": "Our DFT code, PBE+D3 single point (12 atoms, 216 k-points, spin-polarised, light settings): 3.5 min on 4 vCPUs (AMD EPYC)"}, {"method": "rev-vdW-DF2", "program": "VASP 6.6.1", "values": {"magnetic order": "ferrimagnetic", "net spin moment": 3.9}, "minus_measured": {"net spin moment": -0.03}}, {"method": "revPBE+D3", "program": "our DFT code", "values": {"magnetic order": "ferrimagnetic", "net spin moment": 4.0}, "minus_measured": {"net spin moment": 0.07}, "vCPU_hours": 1.5, "longest_run": "Our DFT code, revPBE+D3 single point (12 atoms, 216 k-points, spin-polarised, light settings): 2.8 min on 4 vCPUs (AMD EPYC)"}, {"method": "rVV10", "program": "VASP 6.6.1", "values": {"magnetic order": "ferrimagnetic", "net spin moment": 4.0}, "minus_measured": {"net spin moment": 0.07}}, {"method": "vdW-DF2", "program": "VASP 6.6.1", "qualified_as": {"magnetic order": "its energy against the other sort of order wasn't established"}, "values": {"magnetic order": "ferrimagnetic", "net spin moment": 3.52}, "minus_measured": {"net spin moment": -0.41}}, {"method": "vdW-DF3-opt2", "program": "VASP 6.6.1", "values": {"magnetic order": "ferrimagnetic", "net spin moment": 3.97}, "minus_measured": {"net spin moment": 0.04}}], "meta-GGAs": [{"method": "LAK", "program": "VASP 6.6.1", "values": {"magnetic order": "ferrimagnetic", "net spin moment": 3.61}, "minus_measured": {"net spin moment": -0.32}}, {"method": "r²SCAN", "program": "our DFT code", "notes": ["In our tests r²SCAN made most magnetic metals' net moments too large, a few by over half. A weak moment can be several times too large, and even a large one may not be real."], "values": {"magnetic order": "ferrimagnetic", "net spin moment": 3.36}, "minus_measured": {"net spin moment": -0.57}, "vCPU_hours": 0.74, "longest_run": "Our DFT code, r²SCAN relaxation (12 atoms, 245 k-points, spin-polarised, 7 steps): 54 s on 16 vCPUs (AMD EPYC)"}, {"method": "r²SCAN", "program": "VASP 6.6.1", "notes": ["In our tests r²SCAN made most magnetic metals' net moments too large, a few by over half. A weak moment can be several times too large, and even a large one may not be real."], "values": {"magnetic order": "ferrimagnetic", "net spin moment": 3.44}, "minus_measured": {"net spin moment": -0.49}}, {"method": "r²SCAN+D3", "program": "our DFT code", "notes": ["In our tests, without D3, r²SCAN made most magnetic metals' net moments too large, a few by over half. A weak moment can be several times too large, and even a large one may not be real."], "values": {"magnetic order": "ferrimagnetic", "net spin moment": 3.36}, "minus_measured": {"net spin moment": -0.57}, "vCPU_hours": 0.75, "longest_run": "Our DFT code, r²SCAN+D3 single point (6 atoms, 7×7×7 k-mesh, spin-polarised, light settings): 65 s on 4 vCPUs (AMD EPYC)"}, {"method": "r²SCAN+D4", "program": "our DFT code", "notes": ["In our tests, without D4, r²SCAN made most magnetic metals' net moments too large, a few by over half. A weak moment can be several times too large, and even a large one may not be real."], "values": {"magnetic order": "ferrimagnetic", "net spin moment": 3.36}, "minus_measured": {"net spin moment": -0.57}, "vCPU_hours": 0.81, "longest_run": "Our DFT code, r²SCAN+D4 relaxation (12 atoms, 245 k-points, spin-polarised, 7 steps): 63 s on 16 vCPUs (AMD EPYC)"}, {"method": "r²SCAN+rVV10", "program": "our DFT code", "notes": ["In our tests, without rVV10, r²SCAN made most magnetic metals' net moments too large, a few by over half. A weak moment can be several times too large, and even a large one may not be real."], "values": {"magnetic order": "ferrimagnetic", "net spin moment": 3.36}, "minus_measured": {"net spin moment": -0.57}, "vCPU_hours": 1.1, "longest_run": "Our DFT code, r²SCAN+rVV10 single point (6 atoms, 7×7×7 k-mesh, spin-polarised, light settings): 2.1 min on 4 vCPUs (AMD EPYC)"}], "hybrid functionals": [{"method": "B3LYP", "program": "our DFT code", "notes": ["In a magnetic alloy or element, B3LYP has several states of the d orbitals, and one of lower symmetry may lie below this one. In our tests in HSE06 one did in four of eight such metals, by 0.04 to 0.21 eV per atom. Opposed spins can themselves lower the symmetry and reach such a state, so the difference between the two orders may be off by as much."], "values": {"magnetic order": "ferrimagnetic", "net spin moment": 3.19}, "minus_measured": {"net spin moment": -0.74}, "vCPU_hours": 5.0, "longest_run": "Our DFT code, B3LYP relaxation (6 atoms, 5×5×5 k-mesh, spin-polarised, 5 steps): 4.4 min on 16 vCPUs (AMD EPYC)"}, {"method": "HSE06", "program": "our DFT code", "notes": ["In a magnetic alloy or element, HSE06 has several states of the d orbitals, and one of lower symmetry may lie below this one. In our tests in HSE06 one did in four of eight such metals, by 0.04 to 0.21 eV per atom. Opposed spins can themselves lower the symmetry and reach such a state, so the difference between the two orders may be off by as much."], "values": {"magnetic order": "ferrimagnetic", "net spin moment": 3.2}, "minus_measured": {"net spin moment": -0.73}, "vCPU_hours": 3.3, "longest_run": "Our DFT code, HSE06 relaxation (6 atoms, 5×5×5 k-mesh, spin-polarised, 8 steps): 4.4 min on 16 vCPUs (AMD EPYC)"}, {"method": "HSE06+D3", "program": "our DFT code", "notes": ["In a magnetic alloy or element, HSE06+D3 has several states of the d orbitals, and one of lower symmetry may lie below this one. In our tests in HSE06 one did in four of eight such metals, by 0.04 to 0.21 eV per atom. Opposed spins can themselves lower the symmetry and reach such a state, so the difference between the two orders may be off by as much."], "values": {"magnetic order": "ferrimagnetic", "net spin moment": 3.19}, "minus_measured": {"net spin moment": -0.74}, "vCPU_hours": 3.0, "longest_run": "Our DFT code, HSE06+D3 relaxation (6 atoms, 5×5×5 k-mesh, spin-polarised, 4 steps): 2.3 min on 16 vCPUs (Intel Xeon)"}, {"method": "HSEsol", "program": "our DFT code", "notes": ["In a magnetic alloy or element, HSEsol has several states of the d orbitals, and one of lower symmetry may lie below this one. In our tests in HSE06 one did in four of eight such metals, by 0.04 to 0.21 eV per atom. Opposed spins can themselves lower the symmetry and reach such a state, so the difference between the two orders may be off by as much."], "values": {"magnetic order": "ferrimagnetic", "net spin moment": 3.19}, "minus_measured": {"net spin moment": -0.74}, "vCPU_hours": 3.7, "longest_run": "Our DFT code, HSEsol relaxation (6 atoms, 5×5×5 k-mesh, spin-polarised, 4 steps): 6.0 min on 16 vCPUs (Intel Xeon)"}, {"method": "PBE0", "program": "our DFT code", "notes": ["In a magnetic alloy or element, PBE0 has several states of the d orbitals, and one of lower symmetry may lie below this one. In our tests in HSE06 one did in four of eight such metals, by 0.04 to 0.21 eV per atom. Opposed spins can themselves lower the symmetry and reach such a state, so the difference between the two orders may be off by as much."], "values": {"magnetic order": "ferrimagnetic", "net spin moment": 3.19}, "minus_measured": {"net spin moment": -0.74}, "vCPU_hours": 4.5, "longest_run": "Our DFT code, PBE0 relaxation (6 atoms, 5×5×5 k-mesh, spin-polarised, 4 steps): 4.4 min on 16 vCPUs (AMD EPYC)"}, {"method": "r²SCAN0", "program": "our DFT code", "notes": ["In a magnetic alloy or element, r²SCAN0 has several states of the d orbitals, and one of lower symmetry may lie below this one. In our tests in HSE06 one did in four of eight such metals, by 0.04 to 0.21 eV per atom. Opposed spins can themselves lower the symmetry and reach such a state, so the difference between the two orders may be off by as much."], "values": {"magnetic order": "ferrimagnetic", "net spin moment": 3.24}, "minus_measured": {"net spin moment": -0.69}, "vCPU_hours": 6.1, "longest_run": "Our DFT code, r²SCAN0 relaxation (6 atoms, 5×5×5 k-mesh, spin-polarised, 2 steps): 5.0 min on 16 vCPUs (Intel Xeon)"}, {"method": "r²SCANh", "program": "our DFT code", "notes": ["In a magnetic alloy or element, r²SCANh has several states of the d orbitals, and one of lower symmetry may lie below this one. In our tests in HSE06 one did in four of eight such metals, by 0.04 to 0.21 eV per atom. Opposed spins can themselves lower the symmetry and reach such a state, so the difference between the two orders may be off by as much."], "values": {"magnetic order": "ferrimagnetic", "net spin moment": 3.24}, "minus_measured": {"net spin moment": -0.69}, "vCPU_hours": 4.2, "longest_run": "Our DFT code, r²SCANh relaxation (6 atoms, 5×5×5 k-mesh, spin-polarised, 4 steps): 3.7 min on 16 vCPUs (Intel Xeon)"}]}, "without_a_value": [{"methods": ["vdW-DF-cx in VASP"], "why": "It gave no result. The electrons settled in another state when the bands were calculated."}, {"methods": ["r²SCAN in ABINIT"], "why": "It gave no result. The electrons did not reach self-consistency."}, {"methods": ["PBE+U in our DFT code"], "why": "Our set-up doesn't run it: PBE+U's Hubbard U and elements' energies were fitted to oxides, and don't hold in an alloy."}, {"methods": ["SCAN in VASP"], "why": "Our set-up doesn't run it."}, {"methods": ["revTPSS in VASP"], "why": "Our set-up doesn't run it."}, {"methods": ["MS2 in VASP"], "why": "Our set-up doesn't run it."}, {"methods": ["r²SCAN-L in VASP"], "why": "Our set-up doesn't run it."}, {"methods": ["OFR2 in VASP"], "why": "Our set-up doesn't run it."}]}